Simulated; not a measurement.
{"formula": "Na2Ti3O7", "space_group": "P2_1/m", "property": "cell", "units": {"volume": "Å³ per atom", "a": "Å", "b": "Å", "c": "Å", "β": "degrees"}, "notes": ["The measured volume is a single paper's, mostly at room temperature, and other papers' can differ from it by 1 or 2%.", "A calculated cell leaves out zero-point and thermal expansion, unless its method names them.", "The starting structure is a measured one from the Crystallography Open Database, with 24 atoms in the primitive cell.", "The measured cell has been carried to the calculated one's setting, which needn't be its paper's.", "A method without structure_from relaxed the crystal itself. Its time sums all of its runs on this crystal, with any search of magnetic orders. A method with structure_from starts from that ground state, whose runs its time leaves out, and so does one with relaxed_again_from, which then relaxes the crystal by its own method. Runs on elements and free atoms, which many crystals share, are mostly left out too. Machines differ, so like runs' times can differ severalfold. K-points are counted before symmetry."], "measured": [{"quantity": "volume", "value": 12.16, "conditions": "at an unlisted temperature", "source": "Andersson and Wadsley, Acta Crystallographica 14, 1245, 1961; COD 2310331"}, {"quantity": "a", "value": 8.571, "conditions": "at an unlisted temperature", "source": "Andersson and Wadsley, Acta Crystallographica 14, 1245, 1961; COD 2310331"}, {"quantity": "b", "value": 3.804, "conditions": "at an unlisted temperature", "source": "Andersson and Wadsley, Acta Crystallographica 14, 1245, 1961; COD 2310331"}, {"quantity": "c", "value": 9.135, "conditions": "at an unlisted temperature", "source": "Andersson and Wadsley, Acta Crystallographica 14, 1245, 1961; COD 2310331"}, {"quantity": "β", "value": 101.57, "conditions": "at an unlisted temperature", "source": "Andersson and Wadsley, Acta Crystallographica 14, 1245, 1961; COD 2310331"}], "calculated": {"learned potentials": [{"method": "MACE-MPA-0 (a learned potential that was trained on PBE), at its own relaxed structure and not DFT's", "program": "UPET 0.3.1; MACE 0.3.16; ASE 3.30", "calculation": "a look by learned potentials", "values": {"volume": 12.47}, "minus_measured": {"volume": 0.31}, "vCPU_hours": 1.4, "longest_run": "The learned potentials MACE-MPA-0, PET-MAD, PET-OMat and PET-OMATPES, relaxation in each (91 atoms): 3.1 min on 4 vCPUs (Intel Xeon)", "time_is_shared_with": ["PET-MAD", "PET-OMATPES", "PET-OMat"]}, {"method": "PET-MAD (a learned potential that was trained on r²SCAN), at its own relaxed structure and not DFT's", "program": "UPET 0.3.1; MACE 0.3.16; ASE 3.30", "calculation": "a look by learned potentials", "values": {"volume": 12.05}, "minus_measured": {"volume": -0.11}, "vCPU_hours": 1.4, "longest_run": "The learned potentials MACE-MPA-0, PET-MAD, PET-OMat and PET-OMATPES, relaxation in each (91 atoms): 3.1 min on 4 vCPUs (Intel Xeon)", "time_is_shared_with": ["PET-OMATPES", "PET-OMat", "MACE-MPA-0"]}, {"method": "PET-OMat (a learned potential that was trained on PBE), at its own relaxed structure and not DFT's", "program": "UPET 0.3.1; MACE 0.3.16; ASE 3.30", "calculation": "a look by learned potentials", "values": {"volume": 12.48}, "minus_measured": {"volume": 0.32}, "vCPU_hours": 1.4, "longest_run": "The learned potentials MACE-MPA-0, PET-MAD, PET-OMat and PET-OMATPES, relaxation in each (91 atoms): 3.1 min on 4 vCPUs (Intel Xeon)", "time_is_shared_with": ["PET-MAD", "PET-OMATPES", "MACE-MPA-0"]}, {"method": "PET-OMATPES (a learned potential that was trained on r²SCAN), at its own relaxed structure and not DFT's", "program": "UPET 0.3.1; MACE 0.3.16; ASE 3.30", "calculation": "a look by learned potentials", "values": {"volume": 12.05}, "minus_measured": {"volume": -0.11}, "vCPU_hours": 1.4, "longest_run": "The learned potentials MACE-MPA-0, PET-MAD, PET-OMat and PET-OMATPES, relaxation in each (91 atoms): 3.1 min on 4 vCPUs (Intel Xeon)", "time_is_shared_with": ["PET-MAD", "PET-OMat", "MACE-MPA-0"]}], "the local density approximation": [{"method": "LDA", "program": "our DFT code", "values": {"volume": 11.56, "a": 8.403, "b": 3.746, "c": 9.004, "β": 101.79}, "minus_measured": {"volume": -0.6, "a": -0.168, "b": -0.058, "c": -0.131, "β": 0.22}, "volume_above_measured_percent": -4.9, "vCPU_hours": 0.26, "longest_run": "Our DFT code, LDA relaxation (24 atoms, 30 k-points, 10 steps): 48 s on 4 vCPUs (AMD EPYC)"}], "GGAs": [{"method": "AM05", "program": "VASP 6.6.1", "values": {"volume": 12.12, "a": 8.59, "b": 3.788, "c": 9.131, "β": 101.69}, "minus_measured": {"volume": -0.04, "a": 0.019, "b": -0.016, "c": -0.004, "β": 0.12}, "volume_above_measured_percent": -0.3}, {"method": "BLYP", "program": "our DFT code", "values": {"volume": 12.76, "a": 8.74, "b": 3.824, "c": 9.365, "β": 101.95}, "minus_measured": {"volume": 0.6, "a": 0.169, "b": 0.02, "c": 0.23, "β": 0.38}, "volume_above_measured_percent": 4.9, "vCPU_hours": 0.31, "longest_run": "Our DFT code, BLYP relaxation (24 atoms, 30 k-points, 8 steps): 35 s on 4 vCPUs (AMD EPYC)"}, {"method": "PBE", "program": "VASP 6.6.1", "values": {"volume": 12.42, "a": 8.65, "b": 3.813, "c": 9.231, "β": 101.67}, "minus_measured": {"volume": 0.26, "a": 0.079, "b": 0.009, "c": 0.096, "β": 0.1}, "volume_above_measured_percent": 2.2}, {"method": "PBE", "program": "our DFT code", "values": {"volume": 12.43, "a": 8.652, "b": 3.812, "c": 9.237, "β": 101.69}, "minus_measured": {"volume": 0.27, "a": 0.081, "b": 0.008, "c": 0.102, "β": 0.12}, "volume_above_measured_percent": 2.2, "vCPU_hours": 0.48, "longest_run": "Our DFT code, PBE relaxation (24 atoms, 30 k-points, 9 steps): 1.8 min on 4 vCPUs (AMD EPYC)"}, {"method": "PBEsol", "program": "our DFT code", "values": {"volume": 12.01, "a": 8.55, "b": 3.783, "c": 9.105, "β": 101.73}, "minus_measured": {"volume": -0.15, "a": -0.021, "b": -0.021, "c": -0.03, "β": 0.16}, "volume_above_measured_percent": -1.2, "vCPU_hours": 0.22, "longest_run": "Our DFT code, PBEsol relaxation (24 atoms, 30 k-points, 9 steps): 38 s on 4 vCPUs (AMD EPYC)"}, {"method": "PBEsol", "program": "VASP 6.6.1", "values": {"volume": 12.02, "a": 8.551, "b": 3.784, "c": 9.105, "β": 101.73}, "minus_measured": {"volume": -0.14, "a": -0.02, "b": -0.02, "c": -0.03, "β": 0.16}, "volume_above_measured_percent": -1.1}, {"method": "revPBE", "program": "our DFT code", "values": {"volume": 12.77, "a": 8.757, "b": 3.834, "c": 9.318, "β": 101.7}, "minus_measured": {"volume": 0.61, "a": 0.186, "b": 0.03, "c": 0.183, "β": 0.13}, "volume_above_measured_percent": 5.0, "vCPU_hours": 0.29, "longest_run": "Our DFT code, revPBE relaxation (24 atoms, 30 k-points, 10 steps): 51 s on 4 vCPUs (AMD EPYC)"}, {"method": "RPBE", "program": "our DFT code", "values": {"volume": 12.85, "a": 8.775, "b": 3.84, "c": 9.348, "β": 101.73}, "minus_measured": {"volume": 0.69, "a": 0.204, "b": 0.036, "c": 0.213, "β": 0.16}, "volume_above_measured_percent": 5.7, "vCPU_hours": 0.32, "longest_run": "Our DFT code, RPBE relaxation (24 atoms, 30 k-points, 9 steps): 39 s on 4 vCPUs (AMD EPYC)"}], "GGAs with dispersion forces": [{"method": "BEEF-vdW", "program": "VASP 6.6.1", "values": {"volume": 12.49, "a": 8.656, "b": 3.815, "c": 9.273, "β": 101.71}, "minus_measured": {"volume": 0.33, "a": 0.085, "b": 0.011, "c": 0.138, "β": 0.14}, "volume_above_measured_percent": 2.8}, {"method": "optB86b-vdW", "program": "VASP 6.6.1", "values": {"volume": 12.13, "a": 8.566, "b": 3.798, "c": 9.138, "β": 101.8}, "minus_measured": {"volume": -0.03, "a": -0.005, "b": -0.006, "c": 0.003, "β": 0.23}, "volume_above_measured_percent": -0.3}, {"method": "optB88-vdW", "program": "VASP 6.6.1", "values": {"volume": 12.19, "a": 8.574, "b": 3.8, "c": 9.173, "β": 101.8}, "minus_measured": {"volume": 0.03, "a": 0.003, "b": -0.004, "c": 0.038, "β": 0.23}, "volume_above_measured_percent": 0.3}, {"method": "PBE+D3", "program": "our DFT code", "values": {"volume": 12.06, "a": 8.531, "b": 3.793, "c": 9.138, "β": 101.76}, "minus_measured": {"volume": -0.1, "a": -0.04, "b": -0.011, "c": 0.003, "β": 0.19}, "volume_above_measured_percent": -0.8, "vCPU_hours": 0.47, "longest_run": "Our DFT code, PBE+D3 relaxation (24 atoms, 30 k-points, 8 steps): 96 s on 4 vCPUs (AMD EPYC)"}, {"method": "rev-vdW-DF2", "program": "VASP 6.6.1", "values": {"volume": 12.16, "a": 8.58, "b": 3.797, "c": 9.154, "β": 101.78}, "minus_measured": {"volume": 0.0, "a": 0.009, "b": -0.007, "c": 0.019, "β": 0.21}, "volume_above_measured_percent": 0.0}, {"method": "revPBE+D3", "program": "our DFT code", "values": {"volume": 12.05, "a": 8.529, "b": 3.798, "c": 9.118, "β": 101.8}, "minus_measured": {"volume": -0.11, "a": -0.042, "b": -0.006, "c": -0.017, "β": 0.23}, "volume_above_measured_percent": -0.9, "vCPU_hours": 0.28, "longest_run": "Our DFT code, revPBE+D3 relaxation (24 atoms, 30 k-points, 8 steps): 34 s on 4 vCPUs (AMD EPYC)"}, {"method": "rVV10", "program": "VASP 6.6.1", "values": {"volume": 12.4, "a": 8.619, "b": 3.816, "c": 9.241, "β": 101.8}, "minus_measured": {"volume": 0.24, "a": 0.048, "b": 0.012, "c": 0.106, "β": 0.23}, "volume_above_measured_percent": 2.0}, {"method": "vdW-DF-cx", "program": "VASP 6.6.1", "values": {"volume": 12.12, "a": 8.588, "b": 3.797, "c": 9.111, "β": 101.81}, "minus_measured": {"volume": -0.04, "a": 0.017, "b": -0.007, "c": -0.024, "β": 0.24}, "volume_above_measured_percent": -0.3}, {"method": "vdW-DF2", "program": "VASP 6.6.1", "values": {"volume": 12.81, "a": 8.724, "b": 3.839, "c": 9.382, "β": 101.87}, "minus_measured": {"volume": 0.65, "a": 0.153, "b": 0.035, "c": 0.247, "β": 0.3}, "volume_above_measured_percent": 5.4}, {"method": "vdW-DF3-opt2", "program": "VASP 6.6.1", "values": {"volume": 12.09, "a": 8.555, "b": 3.792, "c": 9.137, "β": 101.79}, "minus_measured": {"volume": -0.07, "a": -0.016, "b": -0.012, "c": 0.002, "β": 0.22}, "volume_above_measured_percent": -0.6}], "meta-GGAs": [{"method": "LAK", "program": "VASP 6.6.1", "values": {"volume": 12.22, "a": 8.588, "b": 3.792, "c": 9.21, "β": 102.07}, "minus_measured": {"volume": 0.06, "a": 0.017, "b": -0.012, "c": 0.075, "β": 0.5}, "volume_above_measured_percent": 0.5}, {"method": "MS2", "program": "VASP 6.6.1", "values": {"volume": 12.05, "a": 8.54, "b": 3.788, "c": 9.126, "β": 101.61}, "minus_measured": {"volume": -0.11, "a": -0.031, "b": -0.016, "c": -0.009, "β": 0.04}, "volume_above_measured_percent": -0.9}, {"method": "revTPSS", "program": "VASP 6.6.1", "values": {"volume": 12.24, "a": 8.602, "b": 3.816, "c": 9.142, "β": 101.65}, "minus_measured": {"volume": 0.08, "a": 0.031, "b": 0.012, "c": 0.007, "β": 0.08}, "volume_above_measured_percent": 0.7}, {"method": "r²SCAN", "program": "our DFT code", "values": {"volume": 12.06, "a": 8.551, "b": 3.784, "c": 9.137, "β": 101.72}, "minus_measured": {"volume": -0.1, "a": -0.02, "b": -0.02, "c": 0.002, "β": 0.15}, "volume_above_measured_percent": -0.8, "vCPU_hours": 0.6, "longest_run": "Our DFT code, r²SCAN single point (24 atoms, 36 k-points, spin-polarised): 60 s on 4 vCPUs (Intel Xeon 6975P-C)"}, {"method": "r²SCAN", "program": "VASP 6.6.1", "values": {"volume": 12.04, "a": 8.539, "b": 3.784, "c": 9.133, "β": 101.72}, "minus_measured": {"volume": -0.12, "a": -0.032, "b": -0.02, "c": -0.002, "β": 0.15}, "volume_above_measured_percent": -1.0}, {"method": "r²SCAN", "program": "ABINIT 10.8.3", "values": {"volume": 12.15, "a": 8.587, "b": 3.791, "c": 9.152, "β": 101.74}, "minus_measured": {"volume": -0.01, "a": 0.016, "b": -0.013, "c": 0.017, "β": 0.17}, "volume_above_measured_percent": 0.0}, {"method": "r²SCAN+D3", "program": "our DFT code", "values": {"volume": 11.9, "a": 8.493, "b": 3.777, "c": 9.093, "β": 101.81}, "minus_measured": {"volume": -0.26, "a": -0.078, "b": -0.027, "c": -0.042, "β": 0.24}, "volume_above_measured_percent": -2.2, "vCPU_hours": 0.47, "longest_run": "Our DFT code, r²SCAN+D3 relaxation (24 atoms, 36 k-points, 8 steps): 38 s on 16 vCPUs (AMD EPYC)"}, {"method": "r²SCAN+D4", "program": "our DFT code", "values": {"volume": 11.98, "a": 8.529, "b": 3.777, "c": 9.115, "β": 101.78}, "minus_measured": {"volume": -0.18, "a": -0.042, "b": -0.027, "c": -0.02, "β": 0.21}, "volume_above_measured_percent": -1.5, "vCPU_hours": 0.46, "longest_run": "Our DFT code, r²SCAN+D4 single point (24 atoms, 36 k-points, spin-polarised): 37 s on 4 vCPUs (AMD EPYC)"}, {"method": "r²SCAN+rVV10", "program": "our DFT code", "values": {"volume": 11.94, "a": 8.51, "b": 3.778, "c": 9.102, "β": 101.77}, "minus_measured": {"volume": -0.22, "a": -0.061, "b": -0.026, "c": -0.033, "β": 0.2}, "volume_above_measured_percent": -1.8, "vCPU_hours": 0.64, "longest_run": "Our DFT code, r²SCAN+rVV10 relaxation (24 atoms, 30 k-points, 9 steps): 39 s on 16 vCPUs (AMD EPYC)"}, {"method": "SCAN", "program": "VASP 6.6.1", "values": {"volume": 11.96, "a": 8.513, "b": 3.778, "c": 9.113, "β": 101.73}, "minus_measured": {"volume": -0.2, "a": -0.058, "b": -0.026, "c": -0.022, "β": 0.16}, "volume_above_measured_percent": -1.6}], "hybrid functionals": [{"method": "B3LYP", "program": "our DFT code", "values": {"volume": 12.33, "a": 8.632, "b": 3.79, "c": 9.239, "β": 101.77}, "minus_measured": {"volume": 0.17, "a": 0.061, "b": -0.014, "c": 0.104, "β": 0.2}, "volume_above_measured_percent": 1.4, "vCPU_hours": 2.2, "longest_run": "Our DFT code, B3LYP relaxation (24 atoms, 12 k-points, 10 steps): 5.0 min on 16 vCPUs (AMD EPYC)"}, {"method": "HSE06", "program": "our DFT code", "values": {"volume": 12.05, "a": 8.57, "b": 3.776, "c": 9.128, "β": 101.66}, "minus_measured": {"volume": -0.11, "a": -0.001, "b": -0.028, "c": -0.007, "β": 0.09}, "volume_above_measured_percent": -0.9, "vCPU_hours": 1.9, "longest_run": "Our DFT code, HSE06 relaxation (24 atoms, 12 k-points, 7 steps): 4.2 min on 16 vCPUs (AMD EPYC)"}, {"method": "HSE06", "program": "VASP 6.6.1", "values": {"volume": 12.06, "a": 8.576, "b": 3.775, "c": 9.126, "β": 101.64}, "minus_measured": {"volume": -0.1, "a": 0.005, "b": -0.029, "c": -0.009, "β": 0.07}, "volume_above_measured_percent": -0.8}, {"method": "HSE06+D3", "program": "our DFT code", "values": {"volume": 11.64, "a": 8.423, "b": 3.755, "c": 9.02, "β": 101.78}, "minus_measured": {"volume": -0.52, "a": -0.148, "b": -0.049, "c": -0.115, "β": 0.21}, "volume_above_measured_percent": -4.3, "vCPU_hours": 1.8, "longest_run": "Our DFT code, HSE06+D3 relaxation (24 atoms, 12 k-points, 7 steps): 3.2 min on 16 vCPUs (AMD EPYC)"}, {"method": "HSEsol", "program": "our DFT code", "values": {"volume": 11.78, "a": 8.501, "b": 3.755, "c": 9.045, "β": 101.67}, "minus_measured": {"volume": -0.38, "a": -0.07, "b": -0.049, "c": -0.09, "β": 0.1}, "volume_above_measured_percent": -3.1, "vCPU_hours": 1.7, "longest_run": "Our DFT code, HSEsol relaxation (24 atoms, 12 k-points, 7 steps): 2.7 min on 16 vCPUs (AMD EPYC)"}, {"method": "PBE0", "program": "our DFT code", "values": {"volume": 12.05, "a": 8.569, "b": 3.775, "c": 9.126, "β": 101.65}, "minus_measured": {"volume": -0.11, "a": -0.002, "b": -0.029, "c": -0.009, "β": 0.08}, "volume_above_measured_percent": -0.9, "vCPU_hours": 2.1, "longest_run": "Our DFT code, PBE0 relaxation (24 atoms, 12 k-points, 7 steps): 4.7 min on 16 vCPUs (Intel Xeon)"}, {"method": "r²SCAN0", "program": "our DFT code", "values": {"volume": 11.85, "a": 8.512, "b": 3.761, "c": 9.076, "β": 101.71}, "minus_measured": {"volume": -0.31, "a": -0.059, "b": -0.043, "c": -0.059, "β": 0.14}, "volume_above_measured_percent": -2.5, "vCPU_hours": 1.6, "longest_run": "Our DFT code, r²SCAN0 relaxation (24 atoms, 12 k-points, 7 steps): 2.6 min on 16 vCPUs (AMD EPYC)"}, {"method": "r²SCANh", "program": "our DFT code", "values": {"volume": 11.97, "a": 8.534, "b": 3.775, "c": 9.111, "β": 101.73}, "minus_measured": {"volume": -0.19, "a": -0.037, "b": -0.029, "c": -0.024, "β": 0.16}, "volume_above_measured_percent": -1.5, "vCPU_hours": 1.3, "longest_run": "Our DFT code, r²SCANh relaxation (24 atoms, 12 k-points, 4 steps): 79 s on 16 vCPUs (AMD EPYC)"}]}, "without_a_value": [{"methods": ["r²SCAN-L in VASP"], "why": "Our set-up doesn't run it."}, {"methods": ["OFR2 in VASP"], "why": "Our set-up doesn't run it."}]}